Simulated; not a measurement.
{"formula": "CsLu7Se11", "space_group": "Cmce", "property": "cell", "units": {"volume": "Å³ per atom", "a": "Å", "b": "Å", "c": "Å"}, "notes": ["The measured volume is a single paper's, mostly at room temperature, and other papers' can differ from it by 1 or 2%.", "A calculated cell leaves out zero-point and thermal expansion, unless its method names them.", "The starting structure is a measured one from the Crystallography Open Database, with 76 atoms in the primitive cell.", "A method without structure_from relaxed the crystal itself. Its time sums all of its runs on this crystal, with any search of magnetic orders. A method with structure_from starts from that ground state, whose runs its time leaves out, and so does one with relaxed_again_from, which then relaxes the crystal by its own method. Runs on elements and free atoms, which many crystals share, are mostly left out too. Machines differ, so like runs' times can differ severalfold. K-points are counted before symmetry."], "measured": [{"quantity": "volume", "value": 28.19, "conditions": "at an unlisted temperature", "source": "Lin et al., Inorganic Chemistry, 2012; COD 4328907"}, {"quantity": "a", "value": 15.849, "conditions": "at an unlisted temperature", "source": "Lin et al., Inorganic Chemistry, 2012; COD 4328907"}, {"quantity": "b", "value": 13.858, "conditions": "at an unlisted temperature", "source": "Lin et al., Inorganic Chemistry, 2012; COD 4328907"}, {"quantity": "c", "value": 19.509, "conditions": "at an unlisted temperature", "source": "Lin et al., Inorganic Chemistry, 2012; COD 4328907"}], "calculated": {"the local density approximation": [{"method": "LDA", "program": "our DFT code", "values": {"volume": 26.46, "a": 15.512, "b": 13.561, "c": 19.118}, "minus_measured": {"volume": -1.73, "a": -0.337, "b": -0.297, "c": -0.391}, "volume_above_measured_percent": -6.1, "vCPU_hours": 1.4, "longest_run": "Our DFT code, LDA single point with band energies (76 atoms, 8 k-points, bands at 12 k-points): 99 s on 16 vCPUs (Intel Xeon)"}], "GGAs": [{"method": "AM05", "program": "VASP 6.6.1", "values": {"volume": 28.14, "a": 15.898, "b": 13.808, "c": 19.483}, "minus_measured": {"volume": -0.05, "a": 0.049, "b": -0.05, "c": -0.026}, "volume_above_measured_percent": -0.2}, {"method": "BLYP", "program": "our DFT code", "values": {"volume": 30.73, "a": 16.4, "b": 14.219, "c": 20.031}, "minus_measured": {"volume": 2.54, "a": 0.551, "b": 0.361, "c": 0.522}, "volume_above_measured_percent": 9.0, "vCPU_hours": 2.2, "longest_run": "Our DFT code, BLYP single point with band energies (76 atoms, 8 k-points, bands at 13 k-points): 1.8 min on 16 vCPUs (Intel Xeon)"}, {"method": "PBE", "program": "VASP 6.6.1", "values": {"volume": 29.16, "a": 16.082, "b": 13.984, "c": 19.708}, "minus_measured": {"volume": 0.97, "a": 0.233, "b": 0.126, "c": 0.199}, "volume_above_measured_percent": 3.4}, {"method": "PBE", "program": "our DFT code", "values": {"volume": 29.05, "a": 16.06, "b": 13.965, "c": 19.685}, "minus_measured": {"volume": 0.86, "a": 0.211, "b": 0.107, "c": 0.176}, "volume_above_measured_percent": 3.0, "vCPU_hours": 2.1, "longest_run": "Our DFT code, PBE single point (76 atoms, 8 k-points, spin-polarised): 3.3 min on 16 vCPUs (Intel Xeon)"}, {"method": "PBEsol", "program": "our DFT code", "values": {"volume": 27.51, "a": 15.74, "b": 13.725, "c": 19.357}, "minus_measured": {"volume": -0.68, "a": -0.109, "b": -0.133, "c": -0.152}, "volume_above_measured_percent": -2.4, "vCPU_hours": 2.1, "longest_run": "Our DFT code, PBEsol single point with band energies (76 atoms, 8 k-points, bands at 12 k-points): 1.8 min on 16 vCPUs (Intel Xeon)"}, {"method": "PBEsol", "program": "VASP 6.6.1", "values": {"volume": 27.75, "a": 15.792, "b": 13.763, "c": 19.408}, "minus_measured": {"volume": -0.44, "a": -0.057, "b": -0.095, "c": -0.101}, "volume_above_measured_percent": -1.6}, {"method": "revPBE", "program": "our DFT code", "values": {"volume": 30.0, "a": 16.27, "b": 14.099, "c": 19.879}, "minus_measured": {"volume": 1.81, "a": 0.421, "b": 0.241, "c": 0.37}, "volume_above_measured_percent": 6.4, "vCPU_hours": 1.9, "longest_run": "Our DFT code, revPBE single point with band energies (76 atoms, 8 k-points, bands at 13 k-points): 2.4 min on 16 vCPUs (AMD EPYC)"}, {"method": "RPBE", "program": "our DFT code", "values": {"volume": 30.32, "a": 16.338, "b": 14.147, "c": 19.942}, "minus_measured": {"volume": 2.13, "a": 0.489, "b": 0.289, "c": 0.433}, "volume_above_measured_percent": 7.6, "vCPU_hours": 2.4, "longest_run": "Our DFT code, RPBE single point with band energies (76 atoms, 8 k-points, bands at 13 k-points): 2.2 min on 16 vCPUs (Intel Xeon)"}], "GGAs with dispersion forces": [{"method": "BEEF-vdW", "program": "VASP 6.6.1", "values": {"volume": 29.7, "a": 16.189, "b": 14.077, "c": 19.809}, "minus_measured": {"volume": 1.51, "a": 0.34, "b": 0.219, "c": 0.3}, "volume_above_measured_percent": 5.4}, {"method": "optB86b-vdW", "program": "VASP 6.6.1", "values": {"volume": 28.1, "a": 15.843, "b": 13.837, "c": 19.484}, "minus_measured": {"volume": -0.09, "a": -0.006, "b": -0.021, "c": -0.025}, "volume_above_measured_percent": -0.3}, {"method": "optB88-vdW", "program": "VASP 6.6.1", "values": {"volume": 28.58, "a": 15.933, "b": 13.918, "c": 19.59}, "minus_measured": {"volume": 0.39, "a": 0.084, "b": 0.06, "c": 0.081}, "volume_above_measured_percent": 1.4}, {"method": "PBE+D3", "program": "our DFT code", "values": {"volume": 27.72, "a": 15.763, "b": 13.777, "c": 19.403}, "minus_measured": {"volume": -0.47, "a": -0.086, "b": -0.081, "c": -0.106}, "volume_above_measured_percent": -1.7, "vCPU_hours": 1.7, "longest_run": "Our DFT code, PBE+D3 single point with band energies (76 atoms, 8 k-points, bands at 12 k-points): 2.0 min on 16 vCPUs (Intel Xeon)"}, {"method": "rev-vdW-DF2", "program": "VASP 6.6.1", "values": {"volume": 28.13, "a": 15.844, "b": 13.845, "c": 19.489}, "minus_measured": {"volume": -0.06, "a": -0.005, "b": -0.013, "c": -0.02}, "volume_above_measured_percent": -0.2}, {"method": "revPBE+D3", "program": "our DFT code", "values": {"volume": 27.45, "a": 15.706, "b": 13.737, "c": 19.337}, "minus_measured": {"volume": -0.74, "a": -0.143, "b": -0.121, "c": -0.172}, "volume_above_measured_percent": -2.6, "vCPU_hours": 1.7, "longest_run": "Our DFT code, revPBE+D3 relaxation (76 atoms, 8 k-points, 5 steps): 1.9 min on 16 vCPUs (Intel Xeon)"}, {"method": "rVV10", "program": "VASP 6.6.1", "values": {"volume": 29.08, "a": 16.004, "b": 14.016, "c": 19.708}, "minus_measured": {"volume": 0.89, "a": 0.155, "b": 0.158, "c": 0.199}, "volume_above_measured_percent": 3.2}, {"method": "vdW-DF-cx", "program": "VASP 6.6.1", "values": {"volume": 27.69, "a": 15.765, "b": 13.767, "c": 19.396}, "minus_measured": {"volume": -0.5, "a": -0.084, "b": -0.091, "c": -0.113}, "volume_above_measured_percent": -1.8}, {"method": "vdW-DF2", "program": "VASP 6.6.1", "values": {"volume": 30.94, "a": 16.369, "b": 14.298, "c": 20.092}, "minus_measured": {"volume": 2.75, "a": 0.52, "b": 0.44, "c": 0.583}, "volume_above_measured_percent": 9.7}, {"method": "vdW-DF3-opt2", "program": "VASP 6.6.1", "values": {"volume": 27.95, "a": 15.805, "b": 13.818, "c": 19.45}, "minus_measured": {"volume": -0.24, "a": -0.044, "b": -0.04, "c": -0.059}, "volume_above_measured_percent": -0.9}], "meta-GGAs": [{"method": "LAK", "program": "VASP 6.6.1", "values": {"volume": 29.42, "a": 16.111, "b": 14.05, "c": 19.754}, "minus_measured": {"volume": 1.23, "a": 0.262, "b": 0.192, "c": 0.245}, "volume_above_measured_percent": 4.4}, {"method": "MS2", "program": "VASP 6.6.1", "values": {"volume": 28.12, "a": 15.885, "b": 13.817, "c": 19.473}, "minus_measured": {"volume": -0.07, "a": 0.036, "b": -0.041, "c": -0.036}, "volume_above_measured_percent": -0.3}, {"method": "r²SCAN", "program": "our DFT code", "values": {"volume": 28.51, "a": 15.941, "b": 13.889, "c": 19.573}, "minus_measured": {"volume": 0.32, "a": 0.092, "b": 0.031, "c": 0.064}, "volume_above_measured_percent": 1.1, "vCPU_hours": 2.9, "longest_run": "Our DFT code, r²SCAN single point with band energies (76 atoms, 8 k-points, bands at 8 k-points): 3.4 min on 16 vCPUs (Intel Xeon)"}, {"method": "r²SCAN", "program": "VASP 6.6.1", "values": {"volume": 28.66, "a": 15.968, "b": 13.916, "c": 19.604}, "minus_measured": {"volume": 0.47, "a": 0.119, "b": 0.058, "c": 0.095}, "volume_above_measured_percent": 1.7}, {"method": "r²SCAN+D3", "program": "our DFT code", "values": {"volume": 27.94, "a": 15.812, "b": 13.81, "c": 19.448}, "minus_measured": {"volume": -0.25, "a": -0.037, "b": -0.048, "c": -0.061}, "volume_above_measured_percent": -0.9, "vCPU_hours": 2.4, "longest_run": "Our DFT code, r²SCAN+D3 single point with band energies (76 atoms, 8 k-points, bands at 8 k-points): 2.4 min on 16 vCPUs (Intel Xeon)"}, {"method": "r²SCAN+D4", "program": "our DFT code", "values": {"volume": 28.18, "a": 15.867, "b": 13.844, "c": 19.502}, "minus_measured": {"volume": -0.01, "a": 0.018, "b": -0.014, "c": -0.007}, "volume_above_measured_percent": 0.0, "vCPU_hours": 3.0, "longest_run": "Our DFT code, r²SCAN+D4 single point (76 atoms, 8 k-points, spin-polarised): 4.1 min on 16 vCPUs (Intel Xeon)"}, {"method": "r²SCAN+rVV10", "program": "our DFT code", "values": {"volume": 27.93, "a": 15.807, "b": 13.809, "c": 19.452}, "minus_measured": {"volume": -0.26, "a": -0.042, "b": -0.049, "c": -0.057}, "volume_above_measured_percent": -0.9, "vCPU_hours": 2.9, "longest_run": "Our DFT code, r²SCAN+rVV10 single point with band energies (76 atoms, 8 k-points, bands at 12 k-points): 3.2 min on 16 vCPUs (Intel Xeon)"}, {"method": "SCAN", "program": "VASP 6.6.1", "values": {"volume": 28.16, "a": 15.876, "b": 13.834, "c": 19.488}, "minus_measured": {"volume": -0.03, "a": 0.027, "b": -0.024, "c": -0.021}, "volume_above_measured_percent": -0.1}], "hybrid functionals": [{"method": "B3LYP", "program": "our DFT code", "values": {"volume": 30.25, "a": 16.323, "b": 14.149, "c": 19.911}, "minus_measured": {"volume": 2.06, "a": 0.474, "b": 0.291, "c": 0.402}, "volume_above_measured_percent": 7.3, "vCPU_hours": 9.2, "longest_run": "Our DFT code, B3LYP relaxation (76 atoms, 2 k-points, 7 steps): 5.6 min on 32 vCPUs (AMD EPYC)"}, {"method": "HSE06", "program": "our DFT code", "values": {"volume": 28.98, "a": 16.072, "b": 13.952, "c": 19.646}, "minus_measured": {"volume": 0.79, "a": 0.223, "b": 0.094, "c": 0.137}, "volume_above_measured_percent": 2.8, "vCPU_hours": 10, "longest_run": "Our DFT code, HSE06 single point with band energies (76 atoms, 3 k-points, bands at 1 k-point): 6.2 min on 32 vCPUs (Intel Xeon)"}, {"method": "HSE06+D3", "program": "our DFT code", "values": {"volume": 27.33, "a": 15.702, "b": 13.717, "c": 19.29}, "minus_measured": {"volume": -0.86, "a": -0.147, "b": -0.141, "c": -0.219}, "volume_above_measured_percent": -3.0, "vCPU_hours": 7.5, "longest_run": "Our DFT code, HSE06+D3 relaxation (76 atoms, 2 k-points, 6 steps): 3.8 min on 32 vCPUs (AMD EPYC)"}, {"method": "HSEsol", "program": "our DFT code", "values": {"volume": 27.96, "a": 15.863, "b": 13.793, "c": 19.421}, "minus_measured": {"volume": -0.23, "a": 0.014, "b": -0.065, "c": -0.088}, "volume_above_measured_percent": -0.8, "vCPU_hours": 63, "longest_run": "Our DFT code, HSEsol relaxation (76 atoms, 2 k-points, 5 steps): 61 min on 32 vCPUs (AMD EPYC)"}, {"method": "PBE0", "program": "our DFT code", "values": {"volume": 28.96, "a": 16.066, "b": 13.949, "c": 19.645}, "minus_measured": {"volume": 0.77, "a": 0.217, "b": 0.091, "c": 0.136}, "volume_above_measured_percent": 2.7, "vCPU_hours": 15, "longest_run": "Our DFT code, PBE0 relaxation (76 atoms, 2 k-points, 6 steps): 11 min on 32 vCPUs (Intel Xeon)"}, {"method": "r²SCAN0", "program": "our DFT code", "values": {"volume": 28.67, "a": 15.994, "b": 13.911, "c": 19.586}, "minus_measured": {"volume": 0.48, "a": 0.145, "b": 0.053, "c": 0.077}, "volume_above_measured_percent": 1.7, "vCPU_hours": 7.8, "longest_run": "Our DFT code, r²SCAN0 single point (76 atoms, 4 k-points): 4.4 min on 32 vCPUs (Intel Xeon)"}, {"method": "r²SCANh", "program": "our DFT code", "values": {"volume": 28.61, "a": 15.989, "b": 13.896, "c": 19.572}, "minus_measured": {"volume": 0.42, "a": 0.14, "b": 0.038, "c": 0.063}, "volume_above_measured_percent": 1.5, "vCPU_hours": 8.2, "longest_run": "Our DFT code, r²SCANh relaxation (76 atoms, 2 k-points, 5 steps): 5.0 min on 32 vCPUs (Intel Xeon)"}]}, "without_a_value": [{"methods": ["HSE06 in VASP"], "why": "Our set-up doesn't run it: That cell is over our size limit for HSE06, which counts the cell's volume and its electrons."}, {"methods": ["r²SCAN in ABINIT"], "why": "It gave no result. It was stopped before it finished."}, {"methods": ["revTPSS in VASP"], "why": "Our set-up doesn't run it."}, {"methods": ["r²SCAN-L in VASP"], "why": "Our set-up doesn't run it."}, {"methods": ["OFR2 in VASP"], "why": "Our set-up doesn't run it."}]}